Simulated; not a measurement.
{"formula": "NaYbS2", "space_group": "R-3m", "property": "cell", "units": {"volume": "Å³ per atom", "a": "Å", "c": "Å"}, "notes": ["The measured volume is a single paper's, mostly at room temperature, and other papers' can differ from it by 1 or 2%.", "A calculated cell leaves out zero-point and thermal expansion, unless its method names them.", "The starting structure is a measured one from the Crystallography Open Database, with 4 atoms in the primitive cell.", "Each ground state has the lowest of a few collinear magnetic orders, which needn't be the real crystal's.", "A method without structure_from relaxed the crystal itself. Its time sums all of its runs on this crystal, with any search of magnetic orders. A method with structure_from starts from that ground state, whose runs its time leaves out, and so does one with relaxed_again_from, which then relaxes the crystal by its own method. Runs on elements and free atoms, which many crystals share, are mostly left out too. Machines differ, so like runs' times can differ severalfold. K-points are counted before symmetry."], "notes_on_several_methods": [{"methods": ["LDA", "AM05", "BLYP", "PBE", "PBEsol", "revPBE", "RPBE", "BEEF-vdW", "optB86b-vdW", "optB88-vdW", "PBE+D3", "rev-vdW-DF2", "revPBE+D3", "rVV10", "vdW-DF-cx", "vdW-DF2", "vdW-DF3-opt2", "LAK", "MS2", "revTPSS", "r²SCAN in our DFT code", "r²SCAN in VASP 6.6.1", "r²SCAN+D3", "r²SCAN+D4", "r²SCAN+rVV10"], "note": "The ground state's runs didn't search the filling of the open d or f shell, so a state of lower energy, perhaps with a gap, may have been missed."}], "measured": [{"quantity": "volume", "value": 21.68, "conditions": "at 293 K", "source": "Schleid and Lissner, European Journal of Solid State and Inorganic Chemistry 30, 829, 1993; COD 4030532"}, {"quantity": "a", "value": 3.901, "conditions": "at 293 K", "source": "Schleid and Lissner, European Journal of Solid State and Inorganic Chemistry 30, 829, 1993; COD 4030532"}, {"quantity": "c", "value": 19.736, "conditions": "at 293 K", "source": "Schleid and Lissner, European Journal of Solid State and Inorganic Chemistry 30, 829, 1993; COD 4030532"}], "calculated": {"the local density approximation": [{"method": "LDA", "program": "our DFT code", "values": {"volume": 20.52, "a": 3.833, "c": 19.345}, "minus_measured": {"volume": -1.16, "a": -0.068, "c": -0.391}, "volume_above_measured_percent": -5.3, "magnetic_order": "antiferromagnetic, undecided", "vCPU_hours": 1.3, "longest_run": "Our DFT code, LDA relaxation (4 atoms, 500 k-points, spin-polarised, 7 steps): 1.8 min on 4 vCPUs (Intel Xeon)"}], "GGAs": [{"method": "AM05", "program": "VASP 6.6.1", "values": {"volume": 21.86, "a": 3.905, "c": 19.865}, "minus_measured": {"volume": 0.18, "a": 0.004, "c": 0.129}, "volume_above_measured_percent": 0.9, "magnetic_order": "antiferromagnetic, undecided"}, {"method": "BLYP", "program": "our DFT code", "values": {"volume": 23.66, "a": 4.033, "c": 20.16}, "minus_measured": {"volume": 1.98, "a": 0.132, "c": 0.424}, "volume_above_measured_percent": 9.2, "magnetic_order": "antiferromagnetic, undecided", "vCPU_hours": 0.75, "longest_run": "Our DFT code, BLYP relaxation (4 atoms, 500 k-points, spin-polarised, 6 steps): 61 s on 4 vCPUs (AMD EPYC)"}, {"method": "PBE", "program": "VASP 6.6.1", "values": {"volume": 22.56, "a": 3.964, "c": 19.891}, "minus_measured": {"volume": 0.88, "a": 0.063, "c": 0.155}, "volume_above_measured_percent": 4.1, "magnetic_order": "antiferromagnetic, undecided"}, {"method": "PBE", "program": "our DFT code", "values": {"volume": 22.54, "a": 3.963, "c": 19.888}, "minus_measured": {"volume": 0.86, "a": 0.062, "c": 0.152}, "volume_above_measured_percent": 4.0, "magnetic_order": "antiferromagnetic, undecided", "vCPU_hours": 0.75, "longest_run": "Our DFT code, PBE relaxation (4 atoms, 500 k-points, spin-polarised, 6 steps): 1.7 min on 4 vCPUs (Intel Xeon)"}, {"method": "PBEsol", "program": "our DFT code", "notes": ["PBEsol puts Yb's filled 4f levels too high, which narrows the gap of a compound of divalent Yb or closes it, and its volume can be 10% too small."], "values": {"volume": 21.48, "a": 3.892, "c": 19.649}, "minus_measured": {"volume": -0.2, "a": -0.009, "c": -0.087}, "volume_above_measured_percent": -0.9, "magnetic_order": "antiferromagnetic, undecided", "vCPU_hours": 1.1, "longest_run": "Our DFT code, PBEsol relaxation (4 atoms, 500 k-points, spin-polarised, 6 steps): 1.7 min on 4 vCPUs (Intel Xeon)"}, {"method": "PBEsol", "program": "VASP 6.6.1", "values": {"volume": 21.5, "a": 3.89, "c": 19.688}, "minus_measured": {"volume": -0.18, "a": -0.011, "c": -0.048}, "volume_above_measured_percent": -0.8, "magnetic_order": "antiferromagnetic, undecided"}, {"method": "revPBE", "program": "our DFT code", "values": {"volume": 23.4, "a": 4.006, "c": 20.205}, "minus_measured": {"volume": 1.72, "a": 0.105, "c": 0.469}, "volume_above_measured_percent": 7.9, "magnetic_order": "antiferromagnetic, undecided", "vCPU_hours": 0.87, "longest_run": "Our DFT code, revPBE single point (8 atoms, 196 k-points, spin-polarised, light settings): 76 s on 4 vCPUs (Intel Xeon)"}, {"method": "RPBE", "program": "our DFT code", "values": {"volume": 23.62, "a": 4.019, "c": 20.258}, "minus_measured": {"volume": 1.94, "a": 0.118, "c": 0.522}, "volume_above_measured_percent": 9.0, "magnetic_order": "antiferromagnetic, undecided", "vCPU_hours": 1.0, "longest_run": "Our DFT code, RPBE relaxation (4 atoms, 500 k-points, spin-polarised, 6 steps): 1.7 min on 4 vCPUs (Intel Xeon)"}], "GGAs with dispersion forces": [{"method": "BEEF-vdW", "program": "VASP 6.6.1", "values": {"volume": 22.9, "a": 3.999, "c": 19.843}, "minus_measured": {"volume": 1.22, "a": 0.098, "c": 0.107}, "volume_above_measured_percent": 5.7, "magnetic_order": "antiferromagnetic, undecided"}, {"method": "optB86b-vdW", "program": "VASP 6.6.1", "values": {"volume": 21.83, "a": 3.921, "c": 19.677}, "minus_measured": {"volume": 0.15, "a": 0.02, "c": -0.059}, "volume_above_measured_percent": 0.7, "magnetic_order": "antiferromagnetic, undecided"}, {"method": "optB88-vdW", "program": "VASP 6.6.1", "values": {"volume": 22.08, "a": 3.944, "c": 19.672}, "minus_measured": {"volume": 0.4, "a": 0.043, "c": -0.064}, "volume_above_measured_percent": 1.9, "magnetic_order": "antiferromagnetic, undecided"}, {"method": "PBE+D3", "program": "our DFT code", "values": {"volume": 21.34, "a": 3.904, "c": 19.405}, "minus_measured": {"volume": -0.34, "a": 0.003, "c": -0.331}, "volume_above_measured_percent": -1.6, "magnetic_order": "antiferromagnetic, undecided", "vCPU_hours": 1.1, "longest_run": "Our DFT code, PBE+D3 single point (8 atoms, 196 k-points, spin-polarised, light settings): 70 s on 4 vCPUs (Intel Xeon)"}, {"method": "rev-vdW-DF2", "program": "VASP 6.6.1", "values": {"volume": 21.89, "a": 3.925, "c": 19.687}, "minus_measured": {"volume": 0.21, "a": 0.024, "c": -0.049}, "volume_above_measured_percent": 1.0, "magnetic_order": "antiferromagnetic, undecided"}, {"method": "revPBE+D3", "program": "our DFT code", "values": {"volume": 21.04, "a": 3.889, "c": 19.277}, "minus_measured": {"volume": -0.64, "a": -0.012, "c": -0.459}, "volume_above_measured_percent": -2.9, "magnetic_order": "antiferromagnetic, undecided", "vCPU_hours": 1.3, "longest_run": "Our DFT code, revPBE+D3 single point (8 atoms, 100 k-points, spin-polarised, light settings): 74 s on 4 vCPUs (Intel Xeon)"}, {"method": "rVV10", "program": "VASP 6.6.1", "values": {"volume": 22.32, "a": 3.964, "c": 19.681}, "minus_measured": {"volume": 0.64, "a": 0.063, "c": -0.055}, "volume_above_measured_percent": 3.0, "magnetic_order": "ferromagnetic, undecided"}, {"method": "vdW-DF-cx", "program": "VASP 6.6.1", "values": {"volume": 21.79, "a": 3.909, "c": 19.755}, "minus_measured": {"volume": 0.11, "a": 0.008, "c": 0.019}, "volume_above_measured_percent": 0.5, "magnetic_order": "antiferromagnetic, undecided"}, {"method": "vdW-DF2", "program": "VASP 6.6.1", "values": {"volume": 23.6, "a": 4.045, "c": 19.988}, "minus_measured": {"volume": 1.92, "a": 0.144, "c": 0.252}, "volume_above_measured_percent": 8.9, "magnetic_order": "ferromagnetic, undecided"}, {"method": "vdW-DF3-opt2", "program": "VASP 6.6.1", "values": {"volume": 21.73, "a": 3.911, "c": 19.687}, "minus_measured": {"volume": 0.05, "a": 0.01, "c": -0.049}, "volume_above_measured_percent": 0.2, "magnetic_order": "antiferromagnetic, undecided"}], "meta-GGAs": [{"method": "LAK", "program": "VASP 6.6.1", "values": {"volume": 22.2, "a": 3.969, "c": 19.521}, "minus_measured": {"volume": 0.52, "a": 0.068, "c": -0.215}, "volume_above_measured_percent": 2.4, "magnetic_order": "antiferromagnetic, undecided"}, {"method": "MS2", "program": "VASP 6.6.1", "notes": ["In our tests on magnetic metals, MS2's runs in VASP on one structure settled in states up to 0.17 eV per atom apart."], "values": {"volume": 21.79, "a": 3.939, "c": 19.461}, "minus_measured": {"volume": 0.11, "a": 0.038, "c": -0.275}, "volume_above_measured_percent": 0.5, "magnetic_order": "antiferromagnetic"}, {"method": "revTPSS", "program": "VASP 6.6.1", "values": {"volume": 22.11, "a": 3.935, "c": 19.786}, "minus_measured": {"volume": 0.43, "a": 0.034, "c": 0.05}, "volume_above_measured_percent": 2.0, "magnetic_order": "ferromagnetic, undecided"}, {"method": "r²SCAN", "program": "our DFT code", "values": {"volume": 21.99, "a": 3.95, "c": 19.53}, "minus_measured": {"volume": 0.31, "a": 0.049, "c": -0.206}, "volume_above_measured_percent": 1.5, "magnetic_order": "antiferromagnetic", "vCPU_hours": 6.3, "longest_run": "Our DFT code, r²SCAN relaxation (16 atoms, 784 k-points, spin-polarised, 4 steps): 6.7 min on 16 vCPUs (AMD EPYC)"}, {"method": "r²SCAN", "program": "VASP 6.6.1", "values": {"volume": 21.86, "a": 3.946, "c": 19.457}, "minus_measured": {"volume": 0.18, "a": 0.045, "c": -0.279}, "volume_above_measured_percent": 0.9, "magnetic_order": "antiferromagnetic"}, {"method": "r²SCAN+D3", "program": "our DFT code", "values": {"volume": 21.46, "a": 3.926, "c": 19.299}, "minus_measured": {"volume": -0.22, "a": 0.025, "c": -0.437}, "volume_above_measured_percent": -1.0, "magnetic_order": "antiferromagnetic", "vCPU_hours": 5.3, "longest_run": "Our DFT code, r²SCAN+D3 relaxation (16 atoms, 784 k-points, spin-polarised, 4 steps): 4.5 min on 16 vCPUs (AMD EPYC)"}, {"method": "r²SCAN+D4", "program": "our DFT code", "values": {"volume": 21.72, "a": 3.938, "c": 19.408}, "minus_measured": {"volume": 0.04, "a": 0.037, "c": -0.328}, "volume_above_measured_percent": 0.2, "magnetic_order": "antiferromagnetic", "vCPU_hours": 7.4, "longest_run": "Our DFT code, r²SCAN+D4 single point (16 atoms, 784 k-points, spin-polarised): 7.5 min on 16 vCPUs (Intel Xeon)"}, {"method": "r²SCAN+rVV10", "program": "our DFT code", "values": {"volume": 21.6, "a": 3.931, "c": 19.37}, "minus_measured": {"volume": -0.08, "a": 0.03, "c": -0.366}, "volume_above_measured_percent": -0.3, "magnetic_order": "antiferromagnetic", "vCPU_hours": 3.4, "H100_GPU_hours": 0.037, "longest_run": "Our DFT code, r²SCAN+rVV10 single point with density of states (8 atoms, 135 k-points, 1,080-point k-mesh for the density of states, spin-polarised): 3.3 min on 4 vCPUs (Intel Xeon Platinum 8259CL)"}], "hybrid functionals": [{"method": "B3LYP", "program": "our DFT code", "values": {"volume": 22.81, "a": 3.976, "c": 19.992}, "minus_measured": {"volume": 1.13, "a": 0.075, "c": 0.256}, "volume_above_measured_percent": 5.2, "magnetic_order": "antiferromagnetic", "vCPU_hours": 40, "longest_run": "Our DFT code, B3LYP relaxation (16 atoms, 64 k-points, spin-polarised, 6 steps): 29 min on 32 vCPUs (AMD EPYC)"}, {"method": "HSE06", "program": "our DFT code", "values": {"volume": 22.03, "a": 3.923, "c": 19.834}, "minus_measured": {"volume": 0.35, "a": 0.022, "c": 0.098}, "volume_above_measured_percent": 1.6, "magnetic_order": "antiferromagnetic", "vCPU_hours": 39, "longest_run": "Our DFT code, HSE06 single point with band energies (16 atoms, 48 k-points, bands at 4 k-points, spin-polarised): 36 min on 16 vCPUs (Intel Xeon)"}, {"method": "HSE06+D3", "program": "our DFT code", "values": {"volume": 20.67, "a": 3.86, "c": 19.218}, "minus_measured": {"volume": -1.01, "a": -0.041, "c": -0.518}, "volume_above_measured_percent": -4.6, "magnetic_order": "antiferromagnetic", "vCPU_hours": 14, "H100_GPU_hours": 0.037, "longest_run": "Our DFT code, HSE06+D3 relaxation (8 atoms, 128 k-points, spin-polarised, 5 steps): 14 min on 16 vCPUs (AMD EPYC)"}, {"method": "HSEsol", "program": "our DFT code", "values": {"volume": 21.41, "a": 3.888, "c": 19.622}, "minus_measured": {"volume": -0.27, "a": -0.013, "c": -0.114}, "volume_above_measured_percent": -1.2, "magnetic_order": "antiferromagnetic", "vCPU_hours": 35, "longest_run": "Our DFT code, HSEsol relaxation (16 atoms, 64 k-points, spin-polarised, 5 steps): 27 min on 32 vCPUs (Intel Xeon)"}, {"method": "PBE0", "program": "our DFT code", "values": {"volume": 22.0, "a": 3.922, "c": 19.823}, "minus_measured": {"volume": 0.32, "a": 0.021, "c": 0.087}, "volume_above_measured_percent": 1.5, "magnetic_order": "antiferromagnetic", "vCPU_hours": 55, "longest_run": "Our DFT code, PBE0 relaxation (16 atoms, 64 k-points, spin-polarised, 5 steps): 47 min on 32 vCPUs (AMD EPYC)"}, {"method": "r²SCAN0", "program": "our DFT code", "values": {"volume": 21.78, "a": 3.912, "c": 19.722}, "minus_measured": {"volume": 0.1, "a": 0.011, "c": -0.014}, "volume_above_measured_percent": 0.5, "magnetic_order": "antiferromagnetic, undecided", "vCPU_hours": 59, "longest_run": "Our DFT code, r²SCAN0 single point (16 atoms, 64 k-points, spin-polarised): 40 min on 32 vCPUs (Intel Xeon)"}, {"method": "r²SCANh", "program": "our DFT code", "values": {"volume": 21.84, "a": 3.925, "c": 19.641}, "minus_measured": {"volume": 0.16, "a": 0.024, "c": -0.095}, "volume_above_measured_percent": 0.8, "magnetic_order": "antiferromagnetic", "vCPU_hours": 43, "longest_run": "Our DFT code, r²SCANh relaxation (16 atoms, 64 k-points, spin-polarised, 4 steps): 28 min on 32 vCPUs (Intel Xeon)"}]}, "without_a_value": [{"methods": ["SCAN in VASP"], "why": "It gave no result. It was stopped before it finished."}, {"methods": ["r²SCAN-L in VASP", "OFR2 in VASP"], "why": "It gave no result. The electrons did not reach self-consistency."}]}